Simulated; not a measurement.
{"formula": "InN", "space_group": "P6_3mc", "property": "cell", "units": {"volume": "Å³ per atom", "a": "Å", "c": "Å"}, "notes": ["The measured volume is a single paper's, mostly at room temperature, and other papers' can differ from it by 1 or 2%.", "A calculated cell leaves out zero-point and thermal expansion, unless its method names them.", "The starting structure is a measured one from the Crystallography Open Database, with 4 atoms in the primitive cell.", "A method without structure_from relaxed the crystal itself. Its time sums all of its runs on this crystal, with any search of magnetic orders. A method with structure_from starts from that ground state, whose runs its time leaves out, and so does one with relaxed_again_from, which then relaxes the crystal by its own method. Runs on elements and free atoms, which many crystals share, are mostly left out too. Machines differ, so like runs' times can differ severalfold. K-points are counted before symmetry."], "measured": [{"quantity": "volume", "value": 15.38, "conditions": "at an unlisted temperature", "source": "Juza and Hahn, Zeitschrift für anorganische und allgemeine Chemie, 1938; COD 1010169", "remark": "Cells that old were often given in kX units, and so may be 0.2% too short."}, {"quantity": "a", "value": 3.533, "conditions": "at an unlisted temperature", "source": "Juza and Hahn, Zeitschrift für anorganische und allgemeine Chemie, 1938; COD 1010169"}, {"quantity": "c", "value": 5.693, "conditions": "at an unlisted temperature", "source": "Juza and Hahn, Zeitschrift für anorganische und allgemeine Chemie, 1938; COD 1010169"}], "calculated": {"learned potentials": [{"method": "MACE-MPA-0 (a learned potential that was trained on PBE), at its own relaxed structure and not DFT's", "program": "UPET 0.3.1; MACE 0.3.16; ASE 3.30", "calculation": "a look by learned potentials", "values": {"volume": 16.17}, "minus_measured": {"volume": 0.79}, "vCPU_hours": 0.15, "longest_run": "The learned potentials MACE-MPA-0, PET-MAD, PET-OMat and PET-OMATPES, relaxation in each (1 atom): 29 s on 4 vCPUs (AMD EPYC)", "time_is_shared_with": ["PET-MAD", "PET-OMATPES", "PET-OMat"]}, {"method": "PET-MAD (a learned potential that was trained on r²SCAN), at its own relaxed structure and not DFT's", "program": "UPET 0.3.1; MACE 0.3.16; ASE 3.30", "calculation": "a look by learned potentials", "values": {"volume": 15.55}, "minus_measured": {"volume": 0.17}, "vCPU_hours": 0.15, "longest_run": "The learned potentials MACE-MPA-0, PET-MAD, PET-OMat and PET-OMATPES, relaxation in each (1 atom): 29 s on 4 vCPUs (AMD EPYC)", "time_is_shared_with": ["PET-OMATPES", "PET-OMat", "MACE-MPA-0"]}, {"method": "PET-OMat (a learned potential that was trained on PBE), at its own relaxed structure and not DFT's", "program": "UPET 0.3.1; MACE 0.3.16; ASE 3.30", "calculation": "a look by learned potentials", "values": {"volume": 16.09}, "minus_measured": {"volume": 0.71}, "vCPU_hours": 0.15, "longest_run": "The learned potentials MACE-MPA-0, PET-MAD, PET-OMat and PET-OMATPES, relaxation in each (1 atom): 29 s on 4 vCPUs (AMD EPYC)", "time_is_shared_with": ["PET-MAD", "PET-OMATPES", "MACE-MPA-0"]}, {"method": "PET-OMATPES (a learned potential that was trained on r²SCAN), at its own relaxed structure and not DFT's", "program": "UPET 0.3.1; MACE 0.3.16; ASE 3.30", "calculation": "a look by learned potentials", "values": {"volume": 15.65}, "minus_measured": {"volume": 0.27}, "vCPU_hours": 0.15, "longest_run": "The learned potentials MACE-MPA-0, PET-MAD, PET-OMat and PET-OMATPES, relaxation in each (1 atom): 29 s on 4 vCPUs (AMD EPYC)", "time_is_shared_with": ["PET-MAD", "PET-OMat", "MACE-MPA-0"]}], "the local density approximation": [{"method": "LDA", "program": "our DFT code", "values": {"volume": 15.05, "a": 3.503, "c": 5.663}, "minus_measured": {"volume": -0.33, "a": -0.03, "c": -0.03}, "volume_above_measured_percent": -2.2, "vCPU_hours": 0.083, "longest_run": "Our DFT code, LDA relaxation (4 atoms, 4,332 k-points, 5 steps): 27 s on 4 vCPUs (Intel Xeon)"}], "GGAs": [{"method": "AM05", "program": "VASP 6.6.1", "values": {"volume": 15.48, "a": 3.538, "c": 5.713}, "minus_measured": {"volume": 0.1, "a": 0.005, "c": 0.02}, "volume_above_measured_percent": 0.6}, {"method": "BLYP", "program": "our DFT code", "values": {"volume": 16.72, "a": 3.625, "c": 5.877}, "minus_measured": {"volume": 1.34, "a": 0.092, "c": 0.184}, "volume_above_measured_percent": 8.7, "vCPU_hours": 0.076, "longest_run": "Our DFT code, BLYP relaxation (4 atoms, 847 k-points, 8 steps): 19 s on 4 vCPUs (Intel Xeon)"}, {"method": "PBE", "program": "VASP 6.6.1", "values": {"volume": 16.05, "a": 3.58, "c": 5.786}, "minus_measured": {"volume": 0.67, "a": 0.047, "c": 0.093}, "volume_above_measured_percent": 4.3}, {"method": "PBE", "program": "our DFT code", "values": {"volume": 16.06, "a": 3.58, "c": 5.787}, "minus_measured": {"volume": 0.68, "a": 0.047, "c": 0.094}, "volume_above_measured_percent": 4.4, "vCPU_hours": 0.07, "longest_run": "Our DFT code, PBE relaxation (4 atoms, 4,332 k-points, 4 steps): 33 s on 4 vCPUs (Intel Xeon)"}, {"method": "PBEsol", "program": "our DFT code", "values": {"volume": 15.47, "a": 3.537, "c": 5.713}, "minus_measured": {"volume": 0.09, "a": 0.004, "c": 0.02}, "volume_above_measured_percent": 0.6, "vCPU_hours": 0.089, "longest_run": "Our DFT code, PBEsol relaxation (4 atoms, 4,332 k-points, 4 steps): 26 s on 4 vCPUs (Intel Xeon)"}, {"method": "PBEsol", "program": "VASP 6.6.1", "values": {"volume": 15.46, "a": 3.536, "c": 5.712}, "minus_measured": {"volume": 0.08, "a": 0.003, "c": 0.019}, "volume_above_measured_percent": 0.5}, {"method": "revPBE", "program": "our DFT code", "values": {"volume": 16.36, "a": 3.602, "c": 5.822}, "minus_measured": {"volume": 0.98, "a": 0.069, "c": 0.129}, "volume_above_measured_percent": 6.3, "vCPU_hours": 0.1, "longest_run": "Our DFT code, revPBE single point with band energies (4 atoms, 847 k-points, bands at 808 k-points): 35 s on 4 vCPUs (Intel Xeon)"}, {"method": "RPBE", "program": "our DFT code", "values": {"volume": 16.47, "a": 3.611, "c": 5.836}, "minus_measured": {"volume": 1.09, "a": 0.078, "c": 0.143}, "volume_above_measured_percent": 7.1, "vCPU_hours": 0.09, "longest_run": "Our DFT code, RPBE relaxation (4 atoms, 3,888 k-points, 4 steps): 31 s on 4 vCPUs (Intel Xeon)"}, {"method": "PBEsol, at 300 K with vibrations, on the crystal relaxed again in that", "program": "Our DFT code; the learned potential PET-OMAD; the learned potential PET-MAD; the learned potential PET-OMat", "relaxed_again_from": "r²SCAN", "calculation": "quasi-harmonic phonons", "notes": ["Learned potentials only chose its wavevectors and screened its stability."], "values": {"volume": 15.59}, "details": {"volume": "and 15.47 without them"}, "minus_measured": {"volume": 0.21}, "vCPU_hours": 2.4, "longest_run": "Our DFT code, PBEsol single point (16 atoms, 120 k-points, 528 eV cutoff): 69 s on 4 vCPUs (Intel Xeon)"}], "GGAs with dispersion forces": [{"method": "BEEF-vdW", "program": "VASP 6.6.1", "values": {"volume": 16.28, "a": 3.595, "c": 5.819}, "minus_measured": {"volume": 0.9, "a": 0.062, "c": 0.126}, "volume_above_measured_percent": 5.8}, {"method": "optB86b-vdW", "program": "VASP 6.6.1", "values": {"volume": 15.75, "a": 3.556, "c": 5.753}, "minus_measured": {"volume": 0.37, "a": 0.023, "c": 0.06}, "volume_above_measured_percent": 2.4}, {"method": "optB88-vdW", "program": "VASP 6.6.1", "values": {"volume": 15.95, "a": 3.57, "c": 5.78}, "minus_measured": {"volume": 0.57, "a": 0.037, "c": 0.087}, "volume_above_measured_percent": 3.6}, {"method": "PBE+D3", "program": "our DFT code", "values": {"volume": 15.73, "a": 3.555, "c": 5.746}, "minus_measured": {"volume": 0.35, "a": 0.022, "c": 0.053}, "volume_above_measured_percent": 2.2, "vCPU_hours": 0.083, "longest_run": "Our DFT code, PBE+D3 relaxation (4 atoms, 4,332 k-points, 4 steps): 31 s on 4 vCPUs (Intel Xeon)"}, {"method": "rev-vdW-DF2", "program": "VASP 6.6.1", "values": {"volume": 15.8, "a": 3.559, "c": 5.76}, "minus_measured": {"volume": 0.42, "a": 0.026, "c": 0.067}, "volume_above_measured_percent": 2.7}, {"method": "revPBE+D3", "program": "our DFT code", "values": {"volume": 15.7, "a": 3.553, "c": 5.744}, "minus_measured": {"volume": 0.32, "a": 0.02, "c": 0.051}, "volume_above_measured_percent": 2.0, "vCPU_hours": 0.09, "longest_run": "Our DFT code, revPBE+D3 relaxation (4 atoms, 4,332 k-points, 4 steps): 37 s on 4 vCPUs (Intel Xeon)"}, {"method": "rVV10", "program": "VASP 6.6.1", "values": {"volume": 16.33, "a": 3.597, "c": 5.828}, "minus_measured": {"volume": 0.95, "a": 0.064, "c": 0.135}, "volume_above_measured_percent": 6.1}, {"method": "vdW-DF-cx", "program": "VASP 6.6.1", "values": {"volume": 15.58, "a": 3.544, "c": 5.73}, "minus_measured": {"volume": 0.2, "a": 0.011, "c": 0.037}, "volume_above_measured_percent": 1.3}, {"method": "vdW-DF2", "program": "VASP 6.6.1", "values": {"volume": 17.13, "a": 3.652, "c": 5.931}, "minus_measured": {"volume": 1.75, "a": 0.119, "c": 0.238}, "volume_above_measured_percent": 11.3}, {"method": "vdW-DF3-opt2", "program": "VASP 6.6.1", "values": {"volume": 15.73, "a": 3.554, "c": 5.752}, "minus_measured": {"volume": 0.35, "a": 0.021, "c": 0.059}, "volume_above_measured_percent": 2.3}], "meta-GGAs": [{"method": "LAK", "program": "VASP 6.6.1", "values": {"volume": 16.14, "a": 3.589, "c": 5.787}, "minus_measured": {"volume": 0.76, "a": 0.056, "c": 0.094}, "volume_above_measured_percent": 4.9}, {"method": "MS2", "program": "VASP 6.6.1", "values": {"volume": 15.58, "a": 3.546, "c": 5.723}, "minus_measured": {"volume": 0.2, "a": 0.013, "c": 0.03}, "volume_above_measured_percent": 1.3}, {"method": "revTPSS", "program": "VASP 6.6.1", "values": {"volume": 15.71, "a": 3.558, "c": 5.73}, "minus_measured": {"volume": 0.33, "a": 0.025, "c": 0.037}, "volume_above_measured_percent": 2.1}, {"method": "r²SCAN", "program": "our DFT code", "values": {"volume": 15.59, "a": 3.548, "c": 5.722}, "minus_measured": {"volume": 0.21, "a": 0.015, "c": 0.029}, "volume_above_measured_percent": 1.3, "vCPU_hours": 0.088, "longest_run": "Our DFT code, r²SCAN relaxation (4 atoms, 847 k-points, 4 steps): 13 s on 4 vCPUs (Intel Xeon)"}, {"method": "r²SCAN", "program": "VASP 6.6.1", "values": {"volume": 15.59, "a": 3.547, "c": 5.723}, "minus_measured": {"volume": 0.21, "a": 0.014, "c": 0.03}, "volume_above_measured_percent": 1.3}, {"method": "r²SCAN", "program": "ABINIT 10.8.3", "values": {"volume": 15.66, "a": 3.553, "c": 5.732}, "minus_measured": {"volume": 0.28, "a": 0.02, "c": 0.039}, "volume_above_measured_percent": 1.8}, {"method": "r²SCAN+D3", "program": "our DFT code", "values": {"volume": 15.45, "a": 3.537, "c": 5.703}, "minus_measured": {"volume": 0.07, "a": 0.004, "c": 0.01}, "volume_above_measured_percent": 0.4, "vCPU_hours": 0.16, "longest_run": "Our DFT code, r²SCAN+D3 single point (4 atoms, 196 k-points, spin-polarised): 21 s on 4 vCPUs (Intel Xeon)"}, {"method": "r²SCAN+D4", "program": "our DFT code", "values": {"volume": 15.46, "a": 3.538, "c": 5.705}, "minus_measured": {"volume": 0.08, "a": 0.005, "c": 0.012}, "volume_above_measured_percent": 0.5, "vCPU_hours": 0.092, "longest_run": "Our DFT code, r²SCAN+D4 single point with band energies (4 atoms, 847 k-points, bands at 300 k-points): 21 s on 4 vCPUs (Intel Xeon)"}, {"method": "r²SCAN+rVV10", "program": "our DFT code", "values": {"volume": 15.46, "a": 3.538, "c": 5.706}, "minus_measured": {"volume": 0.08, "a": 0.005, "c": 0.013}, "volume_above_measured_percent": 0.5, "vCPU_hours": 0.12, "longest_run": "Our DFT code, r²SCAN+rVV10 relaxation (4 atoms, 847 k-points, 4 steps): 36 s on 4 vCPUs (Intel Xeon)"}, {"method": "SCAN", "program": "VASP 6.6.1", "values": {"volume": 15.52, "a": 3.541, "c": 5.718}, "minus_measured": {"volume": 0.14, "a": 0.008, "c": 0.025}, "volume_above_measured_percent": 0.9}, {"method": "r²SCAN, at 300 K with vibrations", "program": "Our DFT code; the learned potential PET-OMAD; the learned potential PET-MAD; the learned potential PET-OMat", "structure_from": "r²SCAN", "calculation": "quasi-harmonic phonons", "notes": ["Learned potentials only chose its wavevectors and screened its stability."], "values": {"volume": 15.71}, "details": {"volume": "and 15.59 without them"}, "minus_measured": {"volume": 0.33}, "vCPU_hours": 4.8, "longest_run": "Our DFT code, r²SCAN single point (16 atoms, 140 k-points): 67 s on 16 vCPUs (Intel Xeon)"}], "hybrid functionals": [{"method": "B3LYP", "program": "our DFT code", "values": {"volume": 15.99, "a": 3.575, "c": 5.779}, "minus_measured": {"volume": 0.61, "a": 0.042, "c": 0.086}, "volume_above_measured_percent": 3.9, "vCPU_hours": 1.3, "longest_run": "Our DFT code, B3LYP single point with band energies (4 atoms, 320 k-points, bands at 3 k-points): 2.1 min on 16 vCPUs (Intel Xeon)"}, {"method": "HSE06", "program": "our DFT code", "values": {"volume": 15.45, "a": 3.538, "c": 5.702}, "minus_measured": {"volume": 0.07, "a": 0.005, "c": 0.009}, "volume_above_measured_percent": 0.4, "vCPU_hours": 0.81, "longest_run": "Our DFT code, HSE06 single point with band energies (4 atoms, 320 k-points, bands at 3 k-points): 98 s on 16 vCPUs (Intel Xeon)"}, {"method": "HSE06", "program": "VASP 6.6.1", "values": {"volume": 15.45, "a": 3.538, "c": 5.699}, "minus_measured": {"volume": 0.07, "a": 0.005, "c": 0.006}, "volume_above_measured_percent": 0.4}, {"method": "HSE06+D3", "program": "our DFT code", "values": {"volume": 15.07, "a": 3.51, "c": 5.652}, "minus_measured": {"volume": -0.31, "a": -0.023, "c": -0.041}, "volume_above_measured_percent": -2.0, "vCPU_hours": 0.56, "longest_run": "Our DFT code, HSE06+D3 relaxation (4 atoms, 486 k-points, 4 steps): 67 s on 16 vCPUs (Intel Xeon)"}, {"method": "HSEsol", "program": "our DFT code", "values": {"volume": 15.1, "a": 3.511, "c": 5.658}, "minus_measured": {"volume": -0.28, "a": -0.022, "c": -0.035}, "volume_above_measured_percent": -1.9, "vCPU_hours": 0.74, "longest_run": "Our DFT code, HSEsol relaxation (4 atoms, 486 k-points, 4 steps): 70 s on 16 vCPUs (Intel Xeon)"}, {"method": "PBE0", "program": "our DFT code", "values": {"volume": 15.43, "a": 3.536, "c": 5.7}, "minus_measured": {"volume": 0.05, "a": 0.003, "c": 0.007}, "volume_above_measured_percent": 0.3, "vCPU_hours": 0.72, "longest_run": "Our DFT code, PBE0 relaxation (4 atoms, 486 k-points, 4 steps): 2.1 min on 16 vCPUs (Intel Xeon)"}, {"method": "r²SCAN0", "program": "our DFT code", "values": {"volume": 15.23, "a": 3.522, "c": 5.671}, "minus_measured": {"volume": -0.15, "a": -0.011, "c": -0.022}, "volume_above_measured_percent": -1.0, "vCPU_hours": 0.85, "longest_run": "Our DFT code, r²SCAN0 relaxation (4 atoms, 486 k-points, 4 steps): 2.7 min on 16 vCPUs (Intel Xeon)"}, {"method": "r²SCANh", "program": "our DFT code", "values": {"volume": 15.44, "a": 3.537, "c": 5.7}, "minus_measured": {"volume": 0.06, "a": 0.004, "c": 0.007}, "volume_above_measured_percent": 0.3, "vCPU_hours": 1.0, "longest_run": "Our DFT code, r²SCANh relaxation (4 atoms, 486 k-points, 4 steps): 2.9 min on 16 vCPUs (Intel Xeon)"}], "quantum Monte Carlo and coupled clusters": [{"method": "AFQMC", "program": "Our DFT code; VASP 6.6.1", "structure_from": "r²SCAN", "calculation": "AFQMC on the volume", "qualified_as": {"volume": "in a supercell of 12 atoms, carried to the infinite crystal by the RPA"}, "uncertainty_of_the_calculation": {"volume": 0.16}, "notes": ["Our DFT code calculated the energy by auxiliary-field quantum Monte Carlo (AFQMC) at 14.11, 15.59 and 17.23 Å³ per atom, in a supercell of 12 atoms at one k-point, with a basis made from PBEsol's orbitals. VASP carried it to the infinite crystal by the random-phase approximation (RPA) on Hartree–Fock orbitals. The cell's shape changes as it does under a slight pressure in r²SCAN. At each volume, r²SCAN relaxed the atoms."], "values": {"volume": 15.48}, "minus_measured": {"volume": 0.1}}]}, "without_a_value": [{"methods": ["r²SCAN-L in VASP"], "why": "Our set-up doesn't run it."}, {"methods": ["OFR2 in VASP"], "why": "Our set-up doesn't run it."}]}